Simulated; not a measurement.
{"formula": "TlPbI3", "space_group": "Cmcm", "property": "cell", "units": {"volume": "Å³ per atom", "a": "Å", "b": "Å", "c": "Å"}, "notes": ["The measured volume is a single paper's, mostly at room temperature, and other papers' can differ from it by 1 or 2%.", "A calculated cell leaves out zero-point and thermal expansion, unless its method names them.", "The starting structure is a measured one from the Crystallography Open Database, with 10 atoms in the primitive cell.", "A method without structure_from relaxed the crystal itself. Its time sums all of its runs on this crystal, with any search of magnetic orders. A method with structure_from starts from that ground state, whose runs its time leaves out, and so does one with relaxed_again_from, which then relaxes the crystal by its own method. Runs on elements and free atoms, which many crystals share, are mostly left out too. Machines differ, so like runs' times can differ severalfold. K-points are counted before symmetry."], "measured": [{"quantity": "volume", "value": 40.81, "conditions": "at an unlisted temperature", "source": "Zeitschrift für Naturforschung B 32, 975, 1977; COD 7221381"}, {"quantity": "a", "value": 4.625, "conditions": "at an unlisted temperature", "source": "Zeitschrift für Naturforschung B 32, 975, 1977; COD 7221381"}, {"quantity": "b", "value": 14.885, "conditions": "at an unlisted temperature", "source": "Zeitschrift für Naturforschung B 32, 975, 1977; COD 7221381"}, {"quantity": "c", "value": 11.857, "conditions": "at an unlisted temperature", "source": "Zeitschrift für Naturforschung B 32, 975, 1977; COD 7221381"}], "calculated": {"the local density approximation": [{"method": "LDA", "program": "our DFT code", "values": {"volume": 37.65, "a": 4.502, "b": 14.563, "c": 11.485}, "minus_measured": {"volume": -3.16, "a": -0.123, "b": -0.322, "c": -0.372}, "volume_above_measured_percent": -7.8, "vCPU_hours": 0.11, "longest_run": "Our DFT code, LDA relaxation (10 atoms, 24 k-points, 6 steps): 34 s on 4 vCPUs (AMD EPYC)"}], "GGAs": [{"method": "AM05", "program": "VASP 6.6.1", "values": {"volume": 41.49, "a": 4.618, "b": 15.224, "c": 11.802}, "minus_measured": {"volume": 0.68, "a": -0.007, "b": 0.339, "c": -0.055}, "volume_above_measured_percent": 1.6}, {"method": "BLYP", "program": "our DFT code", "values": {"volume": 48.37, "a": 4.843, "b": 16.189, "c": 12.339}, "minus_measured": {"volume": 7.56, "a": 0.218, "b": 1.304, "c": 0.482}, "volume_above_measured_percent": 18.5, "vCPU_hours": 0.16, "longest_run": "Our DFT code, BLYP single point with band energies (10 atoms, 24 k-points, bands at 48 k-points): 37 s on 4 vCPUs (AMD EPYC)"}, {"method": "PBE", "program": "VASP 6.6.1", "values": {"volume": 43.6, "a": 4.694, "b": 15.489, "c": 11.996}, "minus_measured": {"volume": 2.79, "a": 0.069, "b": 0.604, "c": 0.139}, "volume_above_measured_percent": 6.8}, {"method": "PBE", "program": "our DFT code", "values": {"volume": 43.6, "a": 4.694, "b": 15.493, "c": 11.991}, "minus_measured": {"volume": 2.79, "a": 0.069, "b": 0.608, "c": 0.134}, "volume_above_measured_percent": 6.8, "vCPU_hours": 0.12, "longest_run": "Our DFT code, PBE relaxation (10 atoms, 24 k-points, 6 steps): 43 s on 4 vCPUs (AMD EPYC)"}, {"method": "PBEsol", "program": "our DFT code", "values": {"volume": 39.62, "a": 4.568, "b": 14.866, "c": 11.667}, "minus_measured": {"volume": -1.19, "a": -0.057, "b": -0.019, "c": -0.19}, "volume_above_measured_percent": -2.9, "vCPU_hours": 0.11, "longest_run": "Our DFT code, PBEsol relaxation (10 atoms, 24 k-points, 7 steps): 43 s on 4 vCPUs (AMD EPYC)"}, {"method": "PBEsol", "program": "VASP 6.6.1", "values": {"volume": 39.64, "a": 4.568, "b": 14.868, "c": 11.673}, "minus_measured": {"volume": -1.17, "a": -0.057, "b": -0.017, "c": -0.184}, "volume_above_measured_percent": -2.9}, {"method": "revPBE", "program": "our DFT code", "values": {"volume": 47.3, "a": 4.798, "b": 16.089, "c": 12.254}, "minus_measured": {"volume": 6.49, "a": 0.173, "b": 1.204, "c": 0.397}, "volume_above_measured_percent": 15.9, "vCPU_hours": 0.13, "longest_run": "Our DFT code, revPBE relaxation (10 atoms, 24 k-points, 7 steps): 46 s on 4 vCPUs (AMD EPYC)"}, {"method": "RPBE", "program": "our DFT code", "values": {"volume": 49.16, "a": 4.846, "b": 16.371, "c": 12.392}, "minus_measured": {"volume": 8.35, "a": 0.221, "b": 1.486, "c": 0.535}, "volume_above_measured_percent": 20.4, "vCPU_hours": 0.19, "longest_run": "Our DFT code, RPBE relaxation (10 atoms, 24 k-points, 8 steps): 55 s on 4 vCPUs (AMD EPYC)"}], "GGAs with dispersion forces": [{"method": "BEEF-vdW", "program": "VASP 6.6.1", "values": {"volume": 45.64, "a": 4.762, "b": 15.704, "c": 12.207}, "minus_measured": {"volume": 4.83, "a": 0.137, "b": 0.819, "c": 0.35}, "volume_above_measured_percent": 11.8}, {"method": "optB86b-vdW", "program": "VASP 6.6.1", "values": {"volume": 40.81, "a": 4.619, "b": 14.907, "c": 11.851}, "minus_measured": {"volume": 0.0, "a": -0.006, "b": 0.022, "c": -0.006}, "volume_above_measured_percent": 0.0}, {"method": "optB88-vdW", "program": "VASP 6.6.1", "values": {"volume": 41.67, "a": 4.65, "b": 15.028, "c": 11.928}, "minus_measured": {"volume": 0.86, "a": 0.025, "b": 0.143, "c": 0.071}, "volume_above_measured_percent": 2.1}, {"method": "PBE+D3", "program": "our DFT code", "caution": "Some of these results are doubtful; see the notes after them.", "values": {"volume": 42.3, "a": 4.655, "b": 15.072, "c": 12.056}, "minus_measured": {"volume": 1.49, "a": 0.03, "b": 0.187, "c": 0.199}, "volume_above_measured_percent": 3.6, "vCPU_hours": 0.16, "longest_run": "Our DFT code, PBE+D3 relaxation (10 atoms, 24 k-points, 7 steps): 42 s on 4 vCPUs (AMD EPYC)", "notes_on_the_results": {"notes": ["D3's coefficients change steeply with this crystal's size, which may have given it a false cell, energy, modulus or magnetic order."]}}, {"method": "rev-vdW-DF2", "program": "VASP 6.6.1", "values": {"volume": 41.11, "a": 4.629, "b": 14.963, "c": 11.87}, "minus_measured": {"volume": 0.3, "a": 0.004, "b": 0.078, "c": 0.013}, "volume_above_measured_percent": 0.7}, {"method": "revPBE+D3", "program": "our DFT code", "caution": "Some of these results are doubtful; see the notes after them.", "values": {"volume": 42.32, "a": 4.656, "b": 14.986, "c": 12.13}, "minus_measured": {"volume": 1.51, "a": 0.031, "b": 0.101, "c": 0.273}, "volume_above_measured_percent": 3.7, "vCPU_hours": 0.12, "longest_run": "Our DFT code, revPBE+D3 single point with band energies (10 atoms, 24 k-points, bands at 49 k-points): 37 s on 4 vCPUs (AMD EPYC)", "notes_on_the_results": {"notes": ["D3's coefficients change steeply with this crystal's size, which may have given it a false cell, energy, modulus or magnetic order."]}}, {"method": "rVV10", "program": "VASP 6.6.1", "values": {"volume": 41.97, "a": 4.668, "b": 15.039, "c": 11.955}, "minus_measured": {"volume": 1.16, "a": 0.043, "b": 0.154, "c": 0.098}, "volume_above_measured_percent": 2.8}, {"method": "vdW-DF-cx", "program": "VASP 6.6.1", "values": {"volume": 39.97, "a": 4.591, "b": 14.789, "c": 11.774}, "minus_measured": {"volume": -0.84, "a": -0.034, "b": -0.096, "c": -0.083}, "volume_above_measured_percent": -2.1}, {"method": "vdW-DF2", "program": "VASP 6.6.1", "values": {"volume": 46.5, "a": 4.813, "b": 15.694, "c": 12.313}, "minus_measured": {"volume": 5.69, "a": 0.188, "b": 0.809, "c": 0.456}, "volume_above_measured_percent": 13.9}, {"method": "vdW-DF3-opt2", "program": "VASP 6.6.1", "values": {"volume": 40.63, "a": 4.615, "b": 14.885, "c": 11.831}, "minus_measured": {"volume": -0.18, "a": -0.01, "b": 0.0, "c": -0.026}, "volume_above_measured_percent": -0.5}], "meta-GGAs": [{"method": "LAK", "program": "VASP 6.6.1", "values": {"volume": 44.91, "a": 4.765, "b": 15.53, "c": 12.139}, "minus_measured": {"volume": 4.1, "a": 0.14, "b": 0.645, "c": 0.282}, "volume_above_measured_percent": 10.0}, {"method": "MS2", "program": "VASP 6.6.1", "values": {"volume": 41.15, "a": 4.616, "b": 15.099, "c": 11.809}, "minus_measured": {"volume": 0.34, "a": -0.009, "b": 0.214, "c": -0.048}, "volume_above_measured_percent": 0.8}, {"method": "OFR2", "program": "VASP 6.6.1", "values": {"volume": 40.04, "a": 4.585, "b": 14.897, "c": 11.724}, "minus_measured": {"volume": -0.77, "a": -0.04, "b": 0.012, "c": -0.133}, "volume_above_measured_percent": -1.9}, {"method": "revTPSS", "program": "VASP 6.6.1", "values": {"volume": 41.71, "a": 4.644, "b": 15.159, "c": 11.85}, "minus_measured": {"volume": 0.9, "a": 0.019, "b": 0.274, "c": -0.007}, "volume_above_measured_percent": 2.2}, {"method": "r²SCAN", "program": "our DFT code", "values": {"volume": 42.23, "a": 4.66, "b": 15.227, "c": 11.901}, "minus_measured": {"volume": 1.42, "a": 0.035, "b": 0.342, "c": 0.044}, "volume_above_measured_percent": 3.5, "vCPU_hours": 0.13, "longest_run": "Our DFT code, r²SCAN relaxation (10 atoms, 24 k-points, 5 steps): 39 s on 4 vCPUs (AMD EPYC)"}, {"method": "r²SCAN", "program": "VASP 6.6.1", "values": {"volume": 42.24, "a": 4.662, "b": 15.213, "c": 11.913}, "minus_measured": {"volume": 1.43, "a": 0.037, "b": 0.328, "c": 0.056}, "volume_above_measured_percent": 3.5}, {"method": "r²SCAN", "program": "ABINIT 10.8.3", "values": {"volume": 42.26, "a": 4.663, "b": 15.213, "c": 11.915}, "minus_measured": {"volume": 1.45, "a": 0.038, "b": 0.328, "c": 0.058}, "volume_above_measured_percent": 3.6}, {"method": "r²SCAN+D3", "program": "our DFT code", "values": {"volume": 41.14, "a": 4.629, "b": 15.022, "c": 11.832}, "minus_measured": {"volume": 0.33, "a": 0.004, "b": 0.137, "c": -0.025}, "volume_above_measured_percent": 0.8, "vCPU_hours": 0.15, "longest_run": "Our DFT code, r²SCAN+D3 single point with band energies (10 atoms, 24 k-points, bands at 49 k-points): 41 s on 4 vCPUs (AMD EPYC)"}, {"method": "r²SCAN+D4", "program": "our DFT code", "values": {"volume": 41.8, "a": 4.648, "b": 15.118, "c": 11.897}, "minus_measured": {"volume": 0.99, "a": 0.023, "b": 0.233, "c": 0.04}, "volume_above_measured_percent": 2.4, "vCPU_hours": 0.14, "longest_run": "Our DFT code, r²SCAN+D4 relaxation (10 atoms, 24 k-points, 6 steps): 48 s on 4 vCPUs (AMD EPYC)"}, {"method": "r²SCAN+rVV10", "program": "our DFT code", "values": {"volume": 40.61, "a": 4.617, "b": 14.915, "c": 11.796}, "minus_measured": {"volume": -0.2, "a": -0.008, "b": 0.03, "c": -0.061}, "volume_above_measured_percent": -0.5, "vCPU_hours": 0.21, "longest_run": "Our DFT code, r²SCAN+rVV10 single point with band energies (10 atoms, 24 k-points, bands at 49 k-points): 21 s on 16 vCPUs (AMD EPYC)"}, {"method": "r²SCAN-L", "program": "VASP 6.6.1", "values": {"volume": 42.52, "a": 4.673, "b": 15.243, "c": 11.939}, "minus_measured": {"volume": 1.71, "a": 0.048, "b": 0.358, "c": 0.082}, "volume_above_measured_percent": 4.2}, {"method": "SCAN", "program": "VASP 6.6.1", "values": {"volume": 41.54, "a": 4.634, "b": 15.124, "c": 11.855}, "minus_measured": {"volume": 0.73, "a": 0.009, "b": 0.239, "c": -0.002}, "volume_above_measured_percent": 1.8}], "hybrid functionals": [{"method": "B3LYP", "program": "our DFT code", "values": {"volume": 46.77, "a": 4.794, "b": 16.008, "c": 12.188}, "minus_measured": {"volume": 5.96, "a": 0.169, "b": 1.123, "c": 0.331}, "volume_above_measured_percent": 14.6, "vCPU_hours": 0.64, "longest_run": "Our DFT code, B3LYP single point with band energies (10 atoms, 24 k-points, bands at 2 k-points): 56 s on 16 vCPUs (AMD EPYC)"}, {"method": "HSE06", "program": "our DFT code", "notes": ["If this is a halide perovskite, that gap is far too narrow: in our tests by 0.5 eV with germanium, and in static cubic cells by 1.1 to 2.1 with tin and 1.5 with lead."], "values": {"volume": 43.02, "a": 4.677, "b": 15.458, "c": 11.9}, "minus_measured": {"volume": 2.21, "a": 0.052, "b": 0.573, "c": 0.043}, "volume_above_measured_percent": 5.4, "vCPU_hours": 0.61, "longest_run": "Our DFT code, r²SCAN single point with band energies (10 atoms, 24 k-points, bands at 49 k-points): 49 s on 4 vCPUs (AMD EPYC)"}, {"method": "HSE06", "program": "VASP 6.6.1", "values": {"volume": 43.01, "a": 4.694, "b": 15.369, "c": 11.924}, "minus_measured": {"volume": 2.2, "a": 0.069, "b": 0.484, "c": 0.067}, "volume_above_measured_percent": 5.4}, {"method": "HSE06+D3", "program": "our DFT code", "values": {"volume": 39.38, "a": 4.574, "b": 14.737, "c": 11.684}, "minus_measured": {"volume": -1.43, "a": -0.051, "b": -0.148, "c": -0.173}, "volume_above_measured_percent": -3.5, "vCPU_hours": 0.38, "longest_run": "Our DFT code, r²SCAN+rVV10 single point (10 atoms, 96 k-points): 31 s on 4 vCPUs (AMD EPYC)"}, {"method": "HSEsol", "program": "our DFT code", "values": {"volume": 40.16, "a": 4.589, "b": 14.992, "c": 11.674}, "minus_measured": {"volume": -0.65, "a": -0.036, "b": 0.107, "c": -0.183}, "volume_above_measured_percent": -1.6, "vCPU_hours": 1.5, "longest_run": "Our DFT code, HSEsol relaxation (10 atoms, 12 k-points, 6 steps): 3.3 min on 16 vCPUs (AMD EPYC)"}, {"method": "PBE0", "program": "our DFT code", "values": {"volume": 42.87, "a": 4.675, "b": 15.434, "c": 11.884}, "minus_measured": {"volume": 2.06, "a": 0.05, "b": 0.549, "c": 0.027}, "volume_above_measured_percent": 5.0, "vCPU_hours": 0.55, "longest_run": "Our DFT code, r²SCAN single point with band energies (10 atoms, 24 k-points, bands at 49 k-points): 49 s on 4 vCPUs (AMD EPYC)"}, {"method": "r²SCAN0", "program": "our DFT code", "values": {"volume": 42.15, "a": 4.659, "b": 15.257, "c": 11.86}, "minus_measured": {"volume": 1.34, "a": 0.034, "b": 0.372, "c": 0.003}, "volume_above_measured_percent": 3.3, "vCPU_hours": 0.53, "longest_run": "Our DFT code, r²SCAN single point with band energies (10 atoms, 24 k-points, bands at 49 k-points): 49 s on 4 vCPUs (AMD EPYC)"}, {"method": "r²SCANh", "program": "our DFT code", "values": {"volume": 42.26, "a": 4.663, "b": 15.263, "c": 11.875}, "minus_measured": {"volume": 1.45, "a": 0.038, "b": 0.378, "c": 0.018}, "volume_above_measured_percent": 3.5, "vCPU_hours": 0.54, "longest_run": "Our DFT code, r²SCAN single point with band energies (10 atoms, 24 k-points, bands at 49 k-points): 48 s on 4 vCPUs (AMD EPYC)"}]}}